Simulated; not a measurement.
{"formula": "ScAg", "space_group": "Pm-3m", "property": "cell", "units": {"volume": "Å³ per atom", "a": "Å"}, "notes": ["The measured volume is a single paper's, mostly at room temperature, and other papers' can differ from it by 1 or 2%.", "A calculated cell leaves out zero-point and thermal expansion, unless its method names them.", "The starting structure is a measured one from the Crystallography Open Database, with 2 atoms in the primitive cell.", "A method without structure_from relaxed the crystal itself. Its time sums all of its runs on this crystal, with any search of magnetic orders. A method with structure_from starts from that ground state, whose runs its time leaves out, and so does one with relaxed_again_from, which then relaxes the crystal by its own method. Runs on elements and free atoms, which many crystals share, are mostly left out too. Machines differ, so like runs' times can differ severalfold. K-points are counted before symmetry."], "measured": [{"quantity": "volume", "value": 19.86, "conditions": "at an unlisted temperature", "source": "Transactions of the Metallurgical Society of AIME 224, 1082, 1962; COD 1509537"}, {"quantity": "a", "value": 3.412, "conditions": "at an unlisted temperature", "source": "Transactions of the Metallurgical Society of AIME 224, 1082, 1962; COD 1509537"}], "calculated": {"learned potentials": [{"method": "MACE-MPA-0 (a learned potential that was trained on PBE), at its own relaxed structure and not DFT's", "program": "UPET 0.3.1; MACE 0.3.16; ASE 3.30", "calculation": "a look by learned potentials", "values": {"volume": 20.43}, "minus_measured": {"volume": 0.57}, "vCPU_hours": 0.27, "longest_run": "The learned potentials MACE-MPA-0, PET-MAD, PET-OMat and PET-OMATPES, relaxation in each (2 atoms): 26 s on 4 vCPUs (AMD EPYC)", "time_is_shared_with": ["PET-MAD", "PET-OMATPES", "PET-OMat"]}, {"method": "PET-MAD (a learned potential that was trained on r²SCAN), at its own relaxed structure and not DFT's", "program": "UPET 0.3.1; MACE 0.3.16; ASE 3.30", "calculation": "a look by learned potentials", "values": {"volume": 20.04}, "minus_measured": {"volume": 0.18}, "vCPU_hours": 0.27, "longest_run": "The learned potentials MACE-MPA-0, PET-MAD, PET-OMat and PET-OMATPES, relaxation in each (2 atoms): 26 s on 4 vCPUs (AMD EPYC)", "time_is_shared_with": ["PET-OMATPES", "PET-OMat", "MACE-MPA-0"]}, {"method": "PET-OMat (a learned potential that was trained on PBE), at its own relaxed structure and not DFT's", "program": "UPET 0.3.1; MACE 0.3.16; ASE 3.30", "calculation": "a look by learned potentials", "values": {"volume": 20.3}, "minus_measured": {"volume": 0.44}, "vCPU_hours": 0.27, "longest_run": "The learned potentials MACE-MPA-0, PET-MAD, PET-OMat and PET-OMATPES, relaxation in each (2 atoms): 26 s on 4 vCPUs (AMD EPYC)", "time_is_shared_with": ["PET-MAD", "PET-OMATPES", "MACE-MPA-0"]}, {"method": "PET-OMATPES (a learned potential that was trained on r²SCAN), at its own relaxed structure and not DFT's", "program": "UPET 0.3.1; MACE 0.3.16; ASE 3.30", "calculation": "a look by learned potentials", "values": {"volume": 20.01}, "minus_measured": {"volume": 0.15}, "vCPU_hours": 0.27, "longest_run": "The learned potentials MACE-MPA-0, PET-MAD, PET-OMat and PET-OMATPES, relaxation in each (2 atoms): 26 s on 4 vCPUs (AMD EPYC)", "time_is_shared_with": ["PET-MAD", "PET-OMat", "MACE-MPA-0"]}], "the local density approximation": [{"method": "LDA", "program": "our DFT code", "values": {"volume": 18.61, "a": 3.339}, "minus_measured": {"volume": -1.25, "a": -0.073}, "volume_above_measured_percent": -6.3, "vCPU_hours": 0.098, "longest_run": "Our DFT code, LDA single point (4 atoms, 1,024 k-points, spin-polarised, light settings): 9 s on 4 vCPUs (AMD EPYC)"}], "GGAs": [{"method": "AM05", "program": "VASP 6.6.1", "values": {"volume": 19.42, "a": 3.387}, "minus_measured": {"volume": -0.44, "a": -0.025}, "volume_above_measured_percent": -2.2}, {"method": "BLYP", "program": "our DFT code", "values": {"volume": 21.11, "a": 3.482}, "minus_measured": {"volume": 1.25, "a": 0.07}, "volume_above_measured_percent": 6.3, "vCPU_hours": 0.081, "longest_run": "Our DFT code, BLYP single point (4 atoms, 864 k-points, spin-polarised, light settings): 9 s on 4 vCPUs (Intel Xeon)"}, {"method": "PBE", "program": "VASP 6.6.1", "values": {"volume": 20.31, "a": 3.438}, "minus_measured": {"volume": 0.45, "a": 0.026}, "volume_above_measured_percent": 2.3}, {"method": "PBE", "program": "our DFT code", "values": {"volume": 20.31, "a": 3.438}, "minus_measured": {"volume": 0.45, "a": 0.026}, "volume_above_measured_percent": 2.3, "vCPU_hours": 0.077, "longest_run": "Our DFT code, PBE single point (4 atoms, 864 k-points, spin-polarised, light settings): 6 s on 4 vCPUs (AMD EPYC)"}, {"method": "PBEsol", "program": "our DFT code", "values": {"volume": 19.35, "a": 3.383}, "minus_measured": {"volume": -0.51, "a": -0.029}, "volume_above_measured_percent": -2.6, "vCPU_hours": 0.097, "longest_run": "Our DFT code, PBEsol single point (4 atoms, 1,024 k-points, spin-polarised, light settings): 9 s on 4 vCPUs (AMD EPYC)"}, {"method": "PBEsol", "program": "VASP 6.6.1", "values": {"volume": 19.34, "a": 3.382}, "minus_measured": {"volume": -0.52, "a": -0.03}, "volume_above_measured_percent": -2.6}, {"method": "revPBE", "program": "our DFT code", "values": {"volume": 20.84, "a": 3.467}, "minus_measured": {"volume": 0.98, "a": 0.055}, "volume_above_measured_percent": 4.9, "vCPU_hours": 0.086, "longest_run": "Our DFT code, revPBE relaxation (2 atoms, 5,324 k-points, 4 steps): 9 s on 4 vCPUs (Intel Xeon)"}, {"method": "RPBE", "program": "our DFT code", "values": {"volume": 21.05, "a": 3.479}, "minus_measured": {"volume": 1.19, "a": 0.067}, "volume_above_measured_percent": 6.0, "vCPU_hours": 0.089, "longest_run": "Our DFT code, RPBE single point (4 atoms, 686 k-points, spin-polarised, light settings): 9 s on 4 vCPUs (AMD EPYC)"}], "GGAs with dispersion forces": [{"method": "BEEF-vdW", "program": "VASP 6.6.1", "values": {"volume": 20.7, "a": 3.459}, "minus_measured": {"volume": 0.84, "a": 0.047}, "volume_above_measured_percent": 4.2}, {"method": "optB86b-vdW", "program": "VASP 6.6.1", "values": {"volume": 19.65, "a": 3.4}, "minus_measured": {"volume": -0.21, "a": -0.012}, "volume_above_measured_percent": -1.1}, {"method": "optB88-vdW", "program": "VASP 6.6.1", "values": {"volume": 19.92, "a": 3.416}, "minus_measured": {"volume": 0.06, "a": 0.004}, "volume_above_measured_percent": 0.3}, {"method": "PBE+D3", "program": "our DFT code", "values": {"volume": 19.37, "a": 3.383}, "minus_measured": {"volume": -0.49, "a": -0.029}, "volume_above_measured_percent": -2.5, "vCPU_hours": 0.089, "longest_run": "Our DFT code, PBE+D3 single point (4 atoms, 1,024 k-points, spin-polarised, light settings): 9 s on 4 vCPUs (Intel Xeon)"}, {"method": "rev-vdW-DF2", "program": "VASP 6.6.1", "values": {"volume": 19.74, "a": 3.405}, "minus_measured": {"volume": -0.12, "a": -0.007}, "volume_above_measured_percent": -0.6}, {"method": "revPBE+D3", "program": "our DFT code", "values": {"volume": 19.02, "a": 3.363}, "minus_measured": {"volume": -0.84, "a": -0.049}, "volume_above_measured_percent": -4.3, "vCPU_hours": 0.087, "longest_run": "Our DFT code, revPBE+D3 single point (4 atoms, 1,024 k-points, spin-polarised, light settings): 8 s on 4 vCPUs (Intel Xeon)"}, {"method": "rVV10", "program": "VASP 6.6.1", "values": {"volume": 20.41, "a": 3.443}, "minus_measured": {"volume": 0.55, "a": 0.031}, "volume_above_measured_percent": 2.8}, {"method": "vdW-DF-cx", "program": "VASP 6.6.1", "values": {"volume": 19.41, "a": 3.386}, "minus_measured": {"volume": -0.45, "a": -0.026}, "volume_above_measured_percent": -2.3}, {"method": "vdW-DF2", "program": "VASP 6.6.1", "values": {"volume": 21.58, "a": 3.507}, "minus_measured": {"volume": 1.72, "a": 0.095}, "volume_above_measured_percent": 8.6}, {"method": "vdW-DF3-opt2", "program": "VASP 6.6.1", "values": {"volume": 19.63, "a": 3.399}, "minus_measured": {"volume": -0.23, "a": -0.013}, "volume_above_measured_percent": -1.1}], "meta-GGAs": [{"method": "LAK", "program": "VASP 6.6.1", "values": {"volume": 21.11, "a": 3.482}, "minus_measured": {"volume": 1.25, "a": 0.07}, "volume_above_measured_percent": 6.3}, {"method": "MS2", "program": "VASP 6.6.1", "values": {"volume": 19.73, "a": 3.404}, "minus_measured": {"volume": -0.13, "a": -0.008}, "volume_above_measured_percent": -0.7}, {"method": "revTPSS", "program": "VASP 6.6.1", "values": {"volume": 19.57, "a": 3.395}, "minus_measured": {"volume": -0.29, "a": -0.017}, "volume_above_measured_percent": -1.5}, {"method": "r²SCAN", "program": "our DFT code", "values": {"volume": 19.92, "a": 3.415}, "minus_measured": {"volume": 0.06, "a": 0.003}, "volume_above_measured_percent": 0.3, "vCPU_hours": 0.076, "longest_run": "Our DFT code, r²SCAN relaxation (2 atoms, 2,916 k-points, 5 steps): 8 s on 4 vCPUs (Intel Xeon)"}, {"method": "r²SCAN", "program": "VASP 6.6.1", "values": {"volume": 19.92, "a": 3.415}, "minus_measured": {"volume": 0.06, "a": 0.003}, "volume_above_measured_percent": 0.3}, {"method": "r²SCAN", "program": "ABINIT 10.8.3", "values": {"volume": 19.92, "a": 3.415}, "minus_measured": {"volume": 0.06, "a": 0.003}, "volume_above_measured_percent": 0.3}, {"method": "r²SCAN+D3", "program": "our DFT code", "values": {"volume": 19.49, "a": 3.391}, "minus_measured": {"volume": -0.37, "a": -0.021}, "volume_above_measured_percent": -1.8, "vCPU_hours": 0.079, "longest_run": "Our DFT code, r²SCAN+D3 single point (4 atoms, 686 k-points, spin-polarised, light settings): 10 s on 4 vCPUs (AMD EPYC)"}, {"method": "r²SCAN+D4", "program": "our DFT code", "values": {"volume": 19.7, "a": 3.403}, "minus_measured": {"volume": -0.16, "a": -0.009}, "volume_above_measured_percent": -0.8, "vCPU_hours": 0.072, "longest_run": "Our DFT code, r²SCAN+D4 relaxation (2 atoms, 5,324 k-points, 4 steps): 10 s on 4 vCPUs (AMD EPYC)"}, {"method": "r²SCAN+rVV10", "program": "our DFT code", "values": {"volume": 19.66, "a": 3.4}, "minus_measured": {"volume": -0.2, "a": -0.012}, "volume_above_measured_percent": -1.0, "vCPU_hours": 0.068, "longest_run": "Our DFT code, r²SCAN+rVV10 relaxation (2 atoms, 5,488 k-points, 4 steps): 7 s on 4 vCPUs (AMD EPYC)"}, {"method": "SCAN", "program": "VASP 6.6.1", "values": {"volume": 19.54, "a": 3.393}, "minus_measured": {"volume": -0.32, "a": -0.019}, "volume_above_measured_percent": -1.6}], "hybrid functionals": [{"method": "B3LYP", "program": "our DFT code", "values": {"volume": 20.76, "a": 3.463}, "minus_measured": {"volume": 0.9, "a": 0.051}, "volume_above_measured_percent": 4.5, "vCPU_hours": 0.75, "longest_run": "Our DFT code, B3LYP relaxation (2 atoms, 1,024 k-points, 5 steps): 2.5 min on 16 vCPUs (AMD EPYC)"}, {"method": "HSE06", "program": "our DFT code", "values": {"volume": 20.23, "a": 3.433}, "minus_measured": {"volume": 0.37, "a": 0.021}, "volume_above_measured_percent": 1.8, "vCPU_hours": 0.48, "longest_run": "Our DFT code, HSE06 relaxation (2 atoms, 1,024 k-points, 4 steps): 89 s on 16 vCPUs (Intel Xeon)"}, {"method": "HSE06", "program": "VASP 6.6.1", "values": {"volume": 20.19, "a": 3.431}, "minus_measured": {"volume": 0.33, "a": 0.019}, "volume_above_measured_percent": 1.7}, {"method": "HSE06+D3", "program": "our DFT code", "values": {"volume": 18.99, "a": 3.362}, "minus_measured": {"volume": -0.87, "a": -0.05}, "volume_above_measured_percent": -4.4, "vCPU_hours": 0.55, "longest_run": "Our DFT code, HSE06+D3 relaxation (2 atoms, 1,024 k-points, 5 steps): 1.8 min on 16 vCPUs (Intel Xeon)"}, {"method": "HSEsol", "program": "our DFT code", "values": {"volume": 19.56, "a": 3.395}, "minus_measured": {"volume": -0.3, "a": -0.017}, "volume_above_measured_percent": -1.5, "vCPU_hours": 0.53, "longest_run": "Our DFT code, HSEsol relaxation (2 atoms, 1,024 k-points, 4 steps): 1.7 min on 16 vCPUs (AMD EPYC)"}, {"method": "PBE0", "program": "our DFT code", "values": {"volume": 20.2, "a": 3.431}, "minus_measured": {"volume": 0.34, "a": 0.019}, "volume_above_measured_percent": 1.7, "vCPU_hours": 0.32, "longest_run": "Our DFT code, PBE0 relaxation (2 atoms, 1,024 k-points, 4 steps): 53 s on 16 vCPUs (AMD EPYC)"}, {"method": "r²SCAN0", "program": "our DFT code", "values": {"volume": 19.98, "a": 3.419}, "minus_measured": {"volume": 0.12, "a": 0.007}, "volume_above_measured_percent": 0.6, "vCPU_hours": 0.66, "longest_run": "Our DFT code, r²SCAN0 relaxation (2 atoms, 1,024 k-points, 4 steps): 2.2 min on 16 vCPUs (AMD EPYC)"}, {"method": "r²SCANh", "program": "our DFT code", "values": {"volume": 19.92, "a": 3.415}, "minus_measured": {"volume": 0.06, "a": 0.003}, "volume_above_measured_percent": 0.3, "vCPU_hours": 0.56, "longest_run": "Our DFT code, r²SCANh relaxation (2 atoms, 1,024 k-points, 2 steps): 1.8 min on 16 vCPUs (AMD EPYC)"}]}, "without_a_value": [{"methods": ["r²SCAN-L in VASP"], "why": "Our set-up doesn't run it."}, {"methods": ["OFR2 in VASP"], "why": "Our set-up doesn't run it."}]}